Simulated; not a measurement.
{"formula": "SmAlO3", "space_group": "Pnma", "property": "cell", "units": {"volume": "Å³ per atom", "a": "Å", "b": "Å", "c": "Å"}, "notes": ["The measured volume is a single paper's, mostly at room temperature, and other papers' can differ from it by 1 or 2%.", "A calculated cell leaves out zero-point and thermal expansion, unless its method names them.", "The starting structure is a measured one from the Crystallography Open Database, with 20 atoms in the primitive cell.", "Our PAW files hold the 4f electrons of Sm in the core, as those of a trivalent ion, so its 4f moments and levels are left out unless a method treats that shell by name.", "A method without structure_from relaxed the crystal itself. Its time sums all of its runs on this crystal, with any search of magnetic orders. A method with structure_from starts from that ground state, whose runs its time leaves out, and so does one with relaxed_again_from, which then relaxes the crystal by its own method. Runs on elements and free atoms, which many crystals share, are mostly left out too. Machines differ, so like runs' times can differ severalfold. K-points are counted before symmetry."], "measured": [{"quantity": "volume", "value": 10.46, "conditions": "at an unlisted temperature", "source": "Marezio et al., Journal of Solid State Chemistry 4, 11, 1972; COD 1524853"}, {"quantity": "a", "value": 5.29, "conditions": "at an unlisted temperature", "source": "Marezio et al., Journal of Solid State Chemistry 4, 11, 1972; COD 1524853"}, {"quantity": "b", "value": 7.474, "conditions": "at an unlisted temperature", "source": "Marezio et al., Journal of Solid State Chemistry 4, 11, 1972; COD 1524853"}, {"quantity": "c", "value": 5.291, "conditions": "at an unlisted temperature", "source": "Marezio et al., Journal of Solid State Chemistry 4, 11, 1972; COD 1524853"}], "calculated": {"the local density approximation": [{"method": "LDA", "program": "our DFT code", "values": {"volume": 10.09, "a": 5.23, "b": 7.382, "c": 5.227}, "minus_measured": {"volume": -0.37, "a": -0.06, "b": -0.092, "c": -0.064}, "volume_above_measured_percent": -3.5, "vCPU_hours": 0.084, "longest_run": "Our DFT code, LDA single point with band energies (20 atoms, 54 k-points, bands at 80 k-points): 19 s on 4 vCPUs (Intel Xeon)"}], "GGAs": [{"method": "AM05", "program": "VASP 6.6.1", "values": {"volume": 10.43, "a": 5.302, "b": 7.464, "c": 5.269}, "minus_measured": {"volume": -0.03, "a": 0.012, "b": -0.01, "c": -0.022}, "volume_above_measured_percent": -0.3}, {"method": "BLYP", "program": "our DFT code", "values": {"volume": 11.06, "a": 5.423, "b": 7.611, "c": 5.361}, "minus_measured": {"volume": 0.6, "a": 0.133, "b": 0.137, "c": 0.07}, "volume_above_measured_percent": 5.8, "vCPU_hours": 0.076, "longest_run": "Our DFT code, BLYP relaxation (20 atoms, 54 k-points, 7 steps): 24 s on 4 vCPUs (AMD EPYC)"}, {"method": "PBE", "program": "our DFT code", "values": {"volume": 10.75, "a": 5.36, "b": 7.542, "c": 5.319}, "minus_measured": {"volume": 0.29, "a": 0.07, "b": 0.068, "c": 0.028}, "volume_above_measured_percent": 2.8, "vCPU_hours": 0.067, "longest_run": "Our DFT code, PBE relaxation (20 atoms, 54 k-points, 6 steps): 15 s on 4 vCPUs (AMD EPYC)"}, {"method": "PBEsol", "program": "our DFT code", "values": {"volume": 10.4, "a": 5.293, "b": 7.458, "c": 5.27}, "minus_measured": {"volume": -0.06, "a": 0.003, "b": -0.016, "c": -0.021}, "volume_above_measured_percent": -0.6, "vCPU_hours": 0.081, "longest_run": "Our DFT code, PBEsol relaxation (20 atoms, 54 k-points, 6 steps): 28 s on 4 vCPUs (Intel Xeon)"}, {"method": "revPBE", "program": "our DFT code", "values": {"volume": 10.96, "a": 5.404, "b": 7.591, "c": 5.346}, "minus_measured": {"volume": 0.5, "a": 0.114, "b": 0.117, "c": 0.055}, "volume_above_measured_percent": 4.8, "vCPU_hours": 0.096, "longest_run": "Our DFT code, revPBE relaxation (20 atoms, 54 k-points, 8 steps): 41 s on 4 vCPUs (Intel Xeon)"}, {"method": "RPBE", "program": "our DFT code", "values": {"volume": 11.04, "a": 5.418, "b": 7.608, "c": 5.356}, "minus_measured": {"volume": 0.58, "a": 0.128, "b": 0.134, "c": 0.065}, "volume_above_measured_percent": 5.5, "vCPU_hours": 0.07, "longest_run": "Our DFT code, RPBE relaxation (20 atoms, 54 k-points, 7 steps): 22 s on 4 vCPUs (AMD EPYC)"}], "GGAs with dispersion forces": [{"method": "BEEF-vdW", "program": "VASP 6.6.1", "values": {"volume": 10.81, "a": 5.363, "b": 7.557, "c": 5.333}, "minus_measured": {"volume": 0.35, "a": 0.073, "b": 0.083, "c": 0.042}, "volume_above_measured_percent": 3.3}, {"method": "optB86b-vdW", "program": "VASP 6.6.1", "values": {"volume": 10.54, "a": 5.31, "b": 7.493, "c": 5.297}, "minus_measured": {"volume": 0.08, "a": 0.02, "b": 0.019, "c": 0.006}, "volume_above_measured_percent": 0.7}, {"method": "optB88-vdW", "program": "VASP 6.6.1", "values": {"volume": 10.63, "a": 5.327, "b": 7.514, "c": 5.311}, "minus_measured": {"volume": 0.17, "a": 0.037, "b": 0.04, "c": 0.02}, "volume_above_measured_percent": 1.6}, {"method": "PBE+D3", "program": "our DFT code", "values": {"volume": 10.52, "a": 5.31, "b": 7.488, "c": 5.29}, "minus_measured": {"volume": 0.06, "a": 0.02, "b": 0.014, "c": -0.001}, "volume_above_measured_percent": 0.5, "vCPU_hours": 0.071, "longest_run": "Our DFT code, PBE+D3 relaxation (20 atoms, 54 k-points, 7 steps): 20 s on 4 vCPUs (AMD EPYC)"}, {"method": "rev-vdW-DF2", "program": "VASP 6.6.1", "values": {"volume": 10.55, "a": 5.313, "b": 7.495, "c": 5.298}, "minus_measured": {"volume": 0.09, "a": 0.023, "b": 0.021, "c": 0.007}, "volume_above_measured_percent": 0.8}, {"method": "revPBE+D3", "program": "our DFT code", "values": {"volume": 10.51, "a": 5.306, "b": 7.486, "c": 5.29}, "minus_measured": {"volume": 0.05, "a": 0.016, "b": 0.012, "c": -0.001}, "volume_above_measured_percent": 0.4, "vCPU_hours": 0.073, "longest_run": "Our DFT code, revPBE+D3 relaxation (20 atoms, 54 k-points, 7 steps): 21 s on 4 vCPUs (AMD EPYC)"}, {"method": "rVV10", "program": "VASP 6.6.1", "values": {"volume": 10.87, "a": 5.368, "b": 7.57, "c": 5.349}, "minus_measured": {"volume": 0.41, "a": 0.078, "b": 0.096, "c": 0.058}, "volume_above_measured_percent": 3.9}, {"method": "vdW-DF-cx", "program": "VASP 6.6.1", "values": {"volume": 10.46, "a": 5.296, "b": 7.473, "c": 5.284}, "minus_measured": {"volume": 0.0, "a": 0.006, "b": -0.001, "c": -0.007}, "volume_above_measured_percent": 0.0}, {"method": "vdW-DF2", "program": "VASP 6.6.1", "values": {"volume": 11.23, "a": 5.434, "b": 7.653, "c": 5.399}, "minus_measured": {"volume": 0.77, "a": 0.144, "b": 0.179, "c": 0.108}, "volume_above_measured_percent": 7.3}, {"method": "vdW-DF3-opt2", "program": "VASP 6.6.1", "values": {"volume": 10.5, "a": 5.303, "b": 7.484, "c": 5.292}, "minus_measured": {"volume": 0.04, "a": 0.013, "b": 0.01, "c": 0.001}, "volume_above_measured_percent": 0.4}], "meta-GGAs": [{"method": "LAK", "program": "VASP 6.6.1", "values": {"volume": 10.65, "a": 5.322, "b": 7.523, "c": 5.319}, "minus_measured": {"volume": 0.19, "a": 0.032, "b": 0.049, "c": 0.028}, "volume_above_measured_percent": 1.8}, {"method": "MS2", "program": "VASP 6.6.1", "values": {"volume": 10.35, "a": 5.275, "b": 7.455, "c": 5.265}, "minus_measured": {"volume": -0.11, "a": -0.015, "b": -0.019, "c": -0.026}, "volume_above_measured_percent": -1.0}, {"method": "revTPSS", "program": "VASP 6.6.1", "values": {"volume": 10.48, "a": 5.288, "b": 7.479, "c": 5.301}, "minus_measured": {"volume": 0.02, "a": -0.002, "b": 0.005, "c": 0.01}, "volume_above_measured_percent": 0.2}, {"method": "r²SCAN", "program": "our DFT code", "values": {"volume": 10.44, "a": 5.291, "b": 7.471, "c": 5.283}, "minus_measured": {"volume": -0.02, "a": 0.001, "b": -0.003, "c": -0.008}, "volume_above_measured_percent": -0.2, "vCPU_hours": 0.18, "longest_run": "Our DFT code, r²SCAN single point (20 atoms, 54 k-points, spin-polarised): 19 s on 4 vCPUs (AMD EPYC)"}, {"method": "r²SCAN", "program": "VASP 6.6.1", "values": {"volume": 10.44, "a": 5.289, "b": 7.47, "c": 5.286}, "minus_measured": {"volume": -0.02, "a": -0.001, "b": -0.004, "c": -0.005}, "volume_above_measured_percent": -0.2}, {"method": "r²SCAN+D3", "program": "our DFT code", "values": {"volume": 10.34, "a": 5.268, "b": 7.443, "c": 5.271}, "minus_measured": {"volume": -0.12, "a": -0.022, "b": -0.031, "c": -0.02}, "volume_above_measured_percent": -1.2, "vCPU_hours": 0.24, "longest_run": "Our DFT code, r²SCAN+D3 relaxation (20 atoms, 54 k-points, 7 steps): 34 s on 16 vCPUs (AMD EPYC)"}, {"method": "r²SCAN+D4", "program": "our DFT code", "values": {"volume": 10.37, "a": 5.276, "b": 7.451, "c": 5.274}, "minus_measured": {"volume": -0.09, "a": -0.014, "b": -0.023, "c": -0.017}, "volume_above_measured_percent": -0.9, "vCPU_hours": 0.12, "longest_run": "Our DFT code, r²SCAN+D4 single point (20 atoms, 54 k-points, spin-polarised): 17 s on 4 vCPUs (AMD EPYC)"}, {"method": "r²SCAN+rVV10", "program": "our DFT code", "values": {"volume": 10.35, "a": 5.27, "b": 7.448, "c": 5.275}, "minus_measured": {"volume": -0.11, "a": -0.02, "b": -0.026, "c": -0.016}, "volume_above_measured_percent": -1.0, "vCPU_hours": 0.18, "longest_run": "Our DFT code, r²SCAN+rVV10 single point (20 atoms, 54 k-points, spin-polarised): 38 s on 4 vCPUs (Intel Xeon)"}, {"method": "SCAN", "program": "VASP 6.6.1", "values": {"volume": 10.37, "a": 5.279, "b": 7.46, "c": 5.269}, "minus_measured": {"volume": -0.09, "a": -0.011, "b": -0.014, "c": -0.022}, "volume_above_measured_percent": -0.8}], "hybrid functionals": [{"method": "B3LYP", "program": "our DFT code", "values": {"volume": 10.71, "a": 5.358, "b": 7.529, "c": 5.311}, "minus_measured": {"volume": 0.25, "a": 0.068, "b": 0.055, "c": 0.02}, "volume_above_measured_percent": 2.4, "vCPU_hours": 0.77, "longest_run": "Our DFT code, B3LYP relaxation (20 atoms, 3×3×3 k-mesh, 7 steps): 1.9 min on 16 vCPUs (AMD EPYC)"}, {"method": "HSE06", "program": "our DFT code", "values": {"volume": 10.42, "a": 5.299, "b": 7.46, "c": 5.271}, "minus_measured": {"volume": -0.04, "a": 0.009, "b": -0.014, "c": -0.02}, "volume_above_measured_percent": -0.4, "vCPU_hours": 0.86, "longest_run": "Our DFT code, HSE06 relaxation (20 atoms, 3×3×3 k-mesh, 7 steps): 1.8 min on 16 vCPUs (AMD EPYC)"}, {"method": "HSE06+D3", "program": "our DFT code", "values": {"volume": 10.13, "a": 5.236, "b": 7.391, "c": 5.235}, "minus_measured": {"volume": -0.33, "a": -0.054, "b": -0.083, "c": -0.056}, "volume_above_measured_percent": -3.2, "vCPU_hours": 0.98, "longest_run": "Our DFT code, HSE06+D3 relaxation (20 atoms, 3×3×3 k-mesh, 6 steps): 2.3 min on 16 vCPUs (Intel Xeon)"}, {"method": "HSEsol", "program": "our DFT code", "values": {"volume": 10.19, "a": 5.254, "b": 7.405, "c": 5.239}, "minus_measured": {"volume": -0.27, "a": -0.036, "b": -0.069, "c": -0.052}, "volume_above_measured_percent": -2.6, "vCPU_hours": 0.95, "longest_run": "Our DFT code, HSEsol relaxation (20 atoms, 3×3×3 k-mesh, 6 steps): 2.4 min on 16 vCPUs (AMD EPYC)"}, {"method": "PBE0", "program": "our DFT code", "values": {"volume": 10.42, "a": 5.298, "b": 7.461, "c": 5.272}, "minus_measured": {"volume": -0.04, "a": 0.008, "b": -0.013, "c": -0.019}, "volume_above_measured_percent": -0.4, "vCPU_hours": 0.85, "longest_run": "Our DFT code, PBE0 relaxation (20 atoms, 3×3×3 k-mesh, 7 steps): 1.9 min on 16 vCPUs (AMD EPYC)"}, {"method": "r²SCAN0", "program": "our DFT code", "values": {"volume": 10.26, "a": 5.26, "b": 7.424, "c": 5.256}, "minus_measured": {"volume": -0.2, "a": -0.03, "b": -0.05, "c": -0.035}, "volume_above_measured_percent": -1.9, "vCPU_hours": 0.86, "longest_run": "Our DFT code, r²SCAN0 relaxation (20 atoms, 3×3×3 k-mesh, 6 steps): 2.1 min on 16 vCPUs (AMD EPYC)"}, {"method": "r²SCANh", "program": "our DFT code", "values": {"volume": 10.37, "a": 5.279, "b": 7.45, "c": 5.273}, "minus_measured": {"volume": -0.09, "a": -0.011, "b": -0.024, "c": -0.018}, "volume_above_measured_percent": -0.9, "vCPU_hours": 1.0, "longest_run": "Our DFT code, r²SCANh relaxation (20 atoms, 3×3×3 k-mesh, 7 steps): 2.4 min on 16 vCPUs (AMD EPYC)"}]}, "without_a_value": [{"methods": ["OFR2 in VASP"], "why": "Our set-up doesn't run it."}]}